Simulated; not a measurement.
{"formula": "Mn2O3", "space_group": "Pbca", "property": "formation and cohesive energy", "units": {"formation energy": "eV per atom", "cohesive energy": "eV per atom"}, "notes": ["A measured enthalpy of formation is usually for about 298 K, and from the elements in their standard states. It includes zero-point motion and the heat that the compound and its elements take up from 0 K, which a calculated formation energy leaves out.", "The measured volume is a single paper's, mostly at room temperature, and other papers' can differ from it by 1 or 2%.", "The starting structure is a measured one from the Crystallography Open Database, with 80 atoms in the primitive cell.", "The ground states with a U are in r²SCAN+U (U = 1.7 eV on Mn) and PBE+U (U = 3.9 eV on Mn).", "Each ground state has the lowest of a few collinear magnetic orders, which needn't be the real crystal's.", "A method without structure_from relaxed the crystal itself. Its time sums all of its runs on this crystal, with any search of magnetic orders. A method with structure_from starts from that ground state, whose runs its time leaves out, and so does one with relaxed_again_from, which then relaxes the crystal by its own method. Runs on elements and free atoms, which many crystals share, are mostly left out too. Machines differ, so like runs' times can differ severalfold. K-points are counted before symmetry."], "notes_on_several_methods": [{"methods": ["LDA", "PBEsol", "optB88-vdW", "rev-vdW-DF2", "revPBE+D3", "vdW-DF-cx", "vdW-DF2", "vdW-DF3-opt2", "revTPSS", "r²SCAN in VASP 6.6.1"], "note": "The ground state's runs didn't search the filling of the open d or f shell, so a state of lower energy, perhaps with a gap, may have been missed."}], "measured": [{"quantity": "enthalpy of formation", "value": -1.993, "conditions": "at 298 K, from the emf of solid-state cells, taken here to be of the form with space group Pbca", "source": "Jacob et al., High Temperature Materials and Processes, 2011"}, {"quantity": "cohesive energy", "value": 4.71, "conditions": "as an enthalpy, which we made from the first enthalpy of formation above and the elements' measured enthalpies of atomisation at 298 K", "source": "for the elements, McBride et al., NASA Glenn Coefficients for Calculating Thermodynamic Properties of Individual Species, 2002; Cox et al., CODATA Key Values for Thermodynamics, 1989", "remark": "Vibrations, and the free atoms' spin–orbit coupling, usually put such a value below the cohesive energy that is calculated without them, most of all with light or with heavy elements."}], "calculated": {"learned potentials": [{"method": "PET-OMATPES (a learned potential that was trained on r²SCAN), at its own relaxed structure and not DFT's", "program": "UPET 0.3.1; MACE 0.3.16; ASE 3.30", "qualified_as": {"formation energy": "in space group Pa-3"}, "values": {"formation energy": -2.11}, "minus_measured": {"formation energy": -0.117}, "vCPU_hours": 0.97, "longest_run": "The learned potentials MACE-MPA-0, PET-MAD, PET-OMat and PET-OMATPES, relaxation in each (80 atoms): 2.6 min on 4 vCPUs (AMD EPYC)"}], "the local density approximation": [{"method": "LDA", "program": "our DFT code", "notes": ["Its PAW files were made for PBE, and in tests two programs' LDA formation energies typically differed by 0.01 eV per atom, and by 0.02 in oxides."], "values": {"formation energy": -1.773}, "minus_measured": {"formation energy": 0.22}, "volume_above_measured_percent": -8.5, "magnetic_order": "ferrimagnetic", "vCPU_hours": 46, "longest_run": "Our DFT code, LDA relaxation (80 atoms, 54 k-points, spin-polarised, 8 steps): 9.4 min on 16 vCPUs (Intel Xeon)", "notes_on_the_results": {"notes": ["Its relaxed structure has space group Ibca."]}}], "GGAs": [{"method": "BLYP", "program": "our DFT code", "values": {"formation energy": -1.779}, "minus_measured": {"formation energy": 0.214}, "volume_above_measured_percent": 4.9, "magnetic_order": "antiferromagnetic", "vCPU_hours": 58, "longest_run": "Our DFT code, BLYP relaxation (80 atoms, 54 k-points, spin-polarised, 9 steps): 20 min on 16 vCPUs (Intel Xeon)"}, {"method": "PBE", "program": "our DFT code", "values": {"formation energy": -1.634}, "minus_measured": {"formation energy": 0.359}, "volume_above_measured_percent": 1.6, "magnetic_order": "antiferromagnetic, undecided", "vCPU_hours": 89, "longest_run": "Our DFT code, PBE relaxation (80 atoms, 54 k-points, spin-polarised, 26 steps): 1.7 h on 16 vCPUs (Intel Xeon)"}, {"method": "PBEsol", "program": "our DFT code", "values": {"formation energy": -1.631}, "minus_measured": {"formation energy": 0.362}, "volume_above_measured_percent": -4.0, "magnetic_order": "ferrimagnetic, undecided", "vCPU_hours": 219, "longest_run": "Our DFT code, PBEsol relaxation, unconverged (80 atoms, 54 k-points, spin-polarised, 30 steps): 8.7 h on 16 vCPUs (Intel Xeon)"}, {"method": "PBEsol", "program": "VASP 6.6.1", "values": {"formation energy": -1.625}, "minus_measured": {"formation energy": 0.368}, "volume_above_measured_percent": -1.1, "magnetic_order": "antiferromagnetic, undecided"}, {"method": "revPBE", "program": "our DFT code", "values": {"formation energy": -1.54}, "minus_measured": {"formation energy": 0.453}, "volume_above_measured_percent": 4.1, "magnetic_order": "antiferromagnetic", "vCPU_hours": 46, "longest_run": "Our DFT code, revPBE relaxation (80 atoms, 54 k-points, spin-polarised, 16 steps): 18 min on 16 vCPUs (AMD EPYC)"}, {"method": "RPBE", "program": "our DFT code", "values": {"formation energy": -1.548}, "minus_measured": {"formation energy": 0.445}, "volume_above_measured_percent": 5.1, "magnetic_order": "antiferromagnetic", "vCPU_hours": 79, "longest_run": "Our DFT code, RPBE relaxation (80 atoms, 54 k-points, spin-polarised, 14 steps): 30 min on 16 vCPUs (Intel Xeon)"}], "GGAs with dispersion forces": [{"method": "BEEF-vdW", "program": "VASP 6.6.1", "values": {"formation energy": -1.738}, "minus_measured": {"formation energy": 0.255}, "volume_above_measured_percent": 3.9, "magnetic_order": "antiferromagnetic"}, {"method": "optB88-vdW", "program": "VASP 6.6.1", "values": {"formation energy": -1.887}, "minus_measured": {"formation energy": 0.106}, "volume_above_measured_percent": 1.6, "magnetic_order": "antiferromagnetic"}, {"method": "PBE+D3", "program": "our DFT code", "caution": "Some of these results are doubtful; see the notes after them.", "values": {"formation energy": -1.668}, "minus_measured": {"formation energy": 0.325}, "volume_above_measured_percent": -0.1, "magnetic_order": "antiferromagnetic, undecided", "vCPU_hours": 83, "longest_run": "Our DFT code, PBE+D3 relaxation (80 atoms, 54 k-points, spin-polarised, 15 steps): 30 min on 16 vCPUs (Intel Xeon)", "notes_on_the_results": {"notes": ["D3's coefficients change steeply with this crystal's size, which may have given it a false cell, energy, modulus or magnetic order."]}}, {"method": "rev-vdW-DF2", "program": "VASP 6.6.1", "values": {"formation energy": -1.778}, "minus_measured": {"formation energy": 0.215}, "volume_above_measured_percent": 0.8, "magnetic_order": "antiferromagnetic, undecided"}, {"method": "revPBE+D3", "program": "our DFT code", "caution": "Some of these results are doubtful; see the notes after them.", "values": {"formation energy": -1.585}, "minus_measured": {"formation energy": 0.408}, "volume_above_measured_percent": 0.6, "magnetic_order": "antiferromagnetic, undecided", "vCPU_hours": 55, "longest_run": "Our DFT code, revPBE+D3 relaxation (80 atoms, 54 k-points, spin-polarised, 14 steps): 17 min on 16 vCPUs (AMD EPYC)", "notes_on_the_results": {"notes": ["D3's coefficients change steeply with this crystal's size, which may have given it a false cell, energy, modulus or magnetic order."]}}, {"method": "vdW-DF-cx", "program": "VASP 6.6.1", "values": {"formation energy": -1.73}, "minus_measured": {"formation energy": 0.263}, "volume_above_measured_percent": -0.3, "magnetic_order": "antiferromagnetic", "notes_on_the_results": {"notes": ["Its formation energy is from antiferromagnetic fcc Mn (space group Fm-3m, not its usual form) and O₂ molecules."]}}, {"method": "vdW-DF2", "program": "VASP 6.6.1", "values": {"formation energy": -1.977}, "minus_measured": {"formation energy": 0.016}, "volume_above_measured_percent": 7.9, "magnetic_order": "ferrimagnetic, undecided"}, {"method": "vdW-DF3-opt2", "program": "VASP 6.6.1", "values": {"formation energy": -1.807}, "minus_measured": {"formation energy": 0.186}, "volume_above_measured_percent": -1.0, "magnetic_order": "ferrimagnetic, undecided", "notes_on_the_results": {"notes": ["Its formation energy is from antiferromagnetic fcc Mn (space group Fm-3m, not its usual form) and O₂ molecules."]}}, {"method": "BEEF-vdW, with its ensemble's spread", "program": "VASP 6.6.1", "relaxed_again_from": "r²SCAN+U", "magnetic_order_of_its_ground_state": "ferromagnetic", "uncertainty_of_the_calculation": {"formation energy": 0.28}, "values": {"formation energy": -1.732}, "minus_measured": {"formation energy": 0.261}}], "meta-GGAs": [{"method": "LAK", "program": "VASP 6.6.1", "values": {"formation energy": -2.157}, "minus_measured": {"formation energy": -0.164}, "volume_above_measured_percent": 3.0, "magnetic_order": "antiferromagnetic"}, {"method": "revTPSS", "program": "VASP 6.6.1", "notes": ["In our tests this functional took one or more elements, which it isn't run on, to energies that seem too low by over 0.1 eV per atom. A compound could do the same."], "values": {"formation energy": -1.681}, "minus_measured": {"formation energy": 0.312}, "volume_above_measured_percent": 0.9, "magnetic_order": "antiferromagnetic"}, {"method": "r²SCAN", "program": "our DFT code", "notes": ["Its formation energy is from antiferromagnetic δ-Mn (space group Im-3m, lower in r²SCAN than its usual form) and O₂ molecules."], "values": {"formation energy": -2.075, "cohesive energy": 5.07}, "minus_measured": {"formation energy": -0.082, "cohesive energy": 0.36}, "volume_above_measured_percent": -0.3, "magnetic_order": "antiferromagnetic", "vCPU_hours": 33, "longest_run": "Our DFT code, r²SCAN relaxation (80 atoms, 54 k-points, spin-polarised, 2 steps): 10 min on 16 vCPUs (Intel Xeon)"}, {"method": "r²SCAN+D3", "program": "our DFT code", "values": {"formation energy": -2.1}, "minus_measured": {"formation energy": -0.107}, "volume_above_measured_percent": -1.0, "magnetic_order": "antiferromagnetic", "vCPU_hours": 72, "longest_run": "Our DFT code, r²SCAN+D3 relaxation (80 atoms, 54 k-points, spin-polarised, 13 steps): 7.8 min on 16 vCPUs (AMD EPYC)"}, {"method": "r²SCAN+D4", "program": "our DFT code", "values": {"formation energy": -2.142}, "minus_measured": {"formation energy": -0.149}, "volume_above_measured_percent": -0.9, "magnetic_order": "antiferromagnetic", "vCPU_hours": 35, "longest_run": "Our DFT code, r²SCAN+D4 relaxation (80 atoms, 54 k-points, spin-polarised, 12 steps): 13 min on 16 vCPUs (Intel Xeon)"}, {"method": "r²SCAN+rVV10", "program": "our DFT code", "values": {"formation energy": -2.126, "cohesive energy": 5.22}, "minus_measured": {"formation energy": -0.133, "cohesive energy": 0.51}, "volume_above_measured_percent": -1.2, "magnetic_order": "antiferromagnetic", "vCPU_hours": 30, "longest_run": "Our DFT code, r²SCAN+rVV10 relaxation (80 atoms, 54 k-points, spin-polarised, 13 steps): 8.4 min on 16 vCPUs (Intel Xeon)", "notes_on_the_results": {"notes": ["Its formation energy is from antiferromagnetic δ-Mn (space group Im-3m, lower in r²SCAN+rVV10 than its usual form) and O₂ molecules."]}}, {"method": "SCAN", "program": "VASP 6.6.1", "values": {"formation energy": -2.087}, "minus_measured": {"formation energy": -0.094}, "volume_above_measured_percent": -0.8, "magnetic_order": "antiferromagnetic"}], "functionals with a Hubbard U": [{"method": "PBE+U", "program": "our DFT code", "is_fitted_to_such_measurements": true, "notes": ["The reference energies of O₂, F₂, Cl₂ and each metal with a U, and most values of U, were fitted to measured formation enthalpies, which may have included this crystal's."], "values": {"formation energy": -1.95}, "minus_measured": {"formation energy": 0.043}, "volume_above_measured_percent": 6.5, "magnetic_order": "ferromagnetic", "vCPU_hours": 19, "longest_run": "Our DFT code, PBE+U search for the lowest filling of the orbitals (80 atoms, 4 k-points, spin-polarised, light settings): 12 min on 4 vCPUs (Intel Xeon)"}, {"method": "r²SCAN+U", "program": "our DFT code", "is_fitted_to_such_measurements": true, "notes": ["The reference energies of O₂, F₂, Cl₂ and each metal with a U, and most values of U, were fitted to measured formation enthalpies, which may have included this crystal's."], "values": {"formation energy": -2.018}, "minus_measured": {"formation energy": -0.025}, "volume_above_measured_percent": 1.7, "magnetic_order": "ferromagnetic", "vCPU_hours": 23, "longest_run": "Our DFT code, r²SCAN+U search for the lowest filling of the orbitals (80 atoms, 4 k-points, spin-polarised, light settings): 27 min on 4 vCPUs (Intel Xeon)"}], "hybrid functionals": [{"method": "B3LYP", "program": "our DFT code", "values": {"formation energy": -2.068}, "minus_measured": {"formation energy": -0.075}, "volume_above_measured_percent": 2.5, "magnetic_order": "antiferromagnetic", "vCPU_hours": 47, "longest_run": "Our DFT code, r²SCAN relaxation (80 atoms, 54 k-points, spin-polarised, 2 steps): 10 min on 16 vCPUs (Intel Xeon)"}, {"method": "HSE06", "program": "our DFT code", "values": {"formation energy": -1.897}, "minus_measured": {"formation energy": 0.096}, "volume_above_measured_percent": -0.1, "magnetic_order": "antiferromagnetic", "vCPU_hours": 50, "longest_run": "Our DFT code, r²SCAN relaxation (80 atoms, 54 k-points, spin-polarised, 2 steps): 10 min on 16 vCPUs (Intel Xeon)"}, {"method": "HSEsol", "program": "our DFT code", "values": {"formation energy": -2.0}, "minus_measured": {"formation energy": -0.007}, "volume_above_measured_percent": -2.8, "magnetic_order": "antiferromagnetic", "vCPU_hours": 88, "longest_run": "Our DFT code, HSEsol relaxation (80 atoms, 2 k-points, spin-polarised, 8 steps): 26 min on 32 vCPUs (AMD EPYC)"}, {"method": "PBE0", "program": "our DFT code", "values": {"formation energy": -1.913}, "minus_measured": {"formation energy": 0.08}, "volume_above_measured_percent": -0.1, "magnetic_order": "antiferromagnetic", "vCPU_hours": 60, "longest_run": "Our DFT code, PBE0 single point (80 atoms, 2 k-points, spin-polarised): 17 min on 32 vCPUs (Intel Xeon)"}, {"method": "r²SCAN0", "program": "our DFT code", "values": {"formation energy": -2.057}, "minus_measured": {"formation energy": -0.064}, "volume_above_measured_percent": -1.4, "magnetic_order": "antiferromagnetic", "vCPU_hours": 50, "longest_run": "Our DFT code, r²SCAN relaxation (80 atoms, 54 k-points, spin-polarised, 2 steps): 10 min on 16 vCPUs (Intel Xeon)"}, {"method": "r²SCANh", "program": "our DFT code", "values": {"formation energy": -2.084}, "minus_measured": {"formation energy": -0.091}, "volume_above_measured_percent": -0.6, "magnetic_order": "antiferromagnetic", "vCPU_hours": 48, "longest_run": "Our DFT code, r²SCAN single point with band energies (80 atoms, 54 k-points, bands at 47 k-points, spin-polarised): 13 min on 16 vCPUs (Intel Xeon)"}]}, "without_a_value": [{"methods": ["AM05 in VASP"], "why": "It ran, and gave no value of this that we count. Its report says: Elemental O couldn't be calculated in AM05, so there is no formation energy."}, {"methods": ["optB86b-vdW in VASP", "rVV10 in VASP", "r²SCAN in ABINIT", "PBE in VASP"], "why": "It gave no result. It was stopped before it finished."}, {"methods": ["r²SCAN-L in VASP"], "why": "Our set-up doesn't run it."}, {"methods": ["OFR2 in VASP"], "why": "Our set-up doesn't run it."}, {"methods": ["AFQMC on cohesion"], "why": "Our set-up doesn't run it: As it's set up here, AFQMC walks closed shells at one k-point, so it takes only an insulator without moments, and this crystal isn't one."}, {"methods": ["diffusion Monte Carlo on cohesion"], "why": "Our set-up doesn't run it: As it's set up here, diffusion Monte Carlo takes only an insulator without moments, and this crystal isn't one."}, {"methods": ["the RPA on formation and cohesion"], "why": "Our set-up doesn't run it: For the magnetic cell of this crystal, with 80 atoms in 832 Å³, one of the RPA's runs could outlast the 20 hours on 32 vCPUs that a run is given here. The time also goes by a cell's electrons and its symmetry, and is longer for a metal, a magnet or a narrow gap, which take a finer k-mesh here."}], "notes_on_the_results": {"notes_on_several_methods": [{"methods": ["BLYP", "PBE", "PBEsol", "revPBE", "RPBE", "BEEF-vdW"], "note": "Its formation energy is from α-Mn (space group I-43m, taken as ferrimagnetic, unlike the real metal) and O₂ molecules."}, {"methods": ["PBEsol in our DFT code", "revPBE+D3", "vdW-DF2"], "note": "Its relaxed structure has space group Ia-3, to within 0.1 Å."}, {"methods": ["PBEsol in VASP 6.6.1", "optB88-vdW", "rev-vdW-DF2", "vdW-DF-cx", "revTPSS"], "note": "Its relaxed structure has space group Ia-3."}, {"methods": ["optB88-vdW", "PBE+D3", "rev-vdW-DF2", "revPBE+D3", "vdW-DF2", "revTPSS"], "note": "Its formation energy is from antiferromagnetic γ-Mn (space group I4/mmm, not its usual form) and O₂ molecules."}, {"methods": ["LAK", "r²SCAN+D3", "r²SCAN+D4", "SCAN", "B3LYP", "HSE06", "HSEsol", "PBE0", "r²SCAN0", "r²SCANh"], "note": "Its formation energy is from antiferromagnetic δ-Mn (space group Im-3m, not its usual form) and O₂ molecules."}]}}